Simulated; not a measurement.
{"formula": "BaZrO3", "space_group": "Pm-3m", "property": "cell", "units": {"volume": "Å³ per atom", "a": "Å"}, "notes": ["The measured volume is a single paper's, mostly at room temperature, and other papers' can differ from it by 1 or 2%.", "A calculated cell leaves out zero-point and thermal expansion, unless its method names them.", "The starting structure is a measured one from the Crystallography Open Database, with 5 atoms in the primitive cell.", "A method without structure_from relaxed the crystal itself. Its time sums all of its runs on this crystal, with any search of magnetic orders. A method with structure_from starts from that ground state, whose runs its time leaves out, and so does one with relaxed_again_from, which then relaxes the crystal by its own method. Runs on elements and free atoms, which many crystals share, are mostly left out too. Machines differ, so like runs' times can differ severalfold. K-points are counted before symmetry."], "measured": [{"quantity": "volume", "value": 14.72, "conditions": "at an unlisted temperature", "source": "Levin et al., Journal of Solid State Chemistry 175, 170, 2003; COD 1532743"}, {"quantity": "a", "value": 4.191, "conditions": "at an unlisted temperature", "source": "Levin et al., Journal of Solid State Chemistry 175, 170, 2003; COD 1532743"}], "calculated": {"learned potentials": [{"method": "MACE-MPA-0 (a learned potential that was trained on PBE), at its own relaxed structure and not DFT's", "program": "UPET 0.3.1; MACE 0.3.16; ASE 3.30", "calculation": "a look by learned potentials", "values": {"volume": 15.42}, "minus_measured": {"volume": 0.7}, "vCPU_hours": 0.53, "longest_run": "The learned potentials MACE-MPA-0, PET-MAD, PET-OMat and PET-OMATPES, relaxation in each (8 atoms): 48 s on 4 vCPUs (AMD EPYC)", "time_is_shared_with": ["PET-MAD", "PET-OMATPES", "PET-OMat"]}, {"method": "PET-MAD (a learned potential that was trained on r²SCAN), at its own relaxed structure and not DFT's", "program": "UPET 0.3.1; MACE 0.3.16; ASE 3.30", "calculation": "a look by learned potentials", "values": {"volume": 14.84}, "minus_measured": {"volume": 0.12}, "vCPU_hours": 0.53, "longest_run": "The learned potentials MACE-MPA-0, PET-MAD, PET-OMat and PET-OMATPES, relaxation in each (8 atoms): 48 s on 4 vCPUs (AMD EPYC)", "time_is_shared_with": ["PET-OMATPES", "PET-OMat", "MACE-MPA-0"]}, {"method": "PET-OMat (a learned potential that was trained on PBE), at its own relaxed structure and not DFT's", "program": "UPET 0.3.1; MACE 0.3.16; ASE 3.30", "calculation": "a look by learned potentials", "values": {"volume": 15.19}, "minus_measured": {"volume": 0.47}, "vCPU_hours": 0.53, "longest_run": "The learned potentials MACE-MPA-0, PET-MAD, PET-OMat and PET-OMATPES, relaxation in each (8 atoms): 48 s on 4 vCPUs (AMD EPYC)", "time_is_shared_with": ["PET-MAD", "PET-OMATPES", "MACE-MPA-0"]}, {"method": "PET-OMATPES (a learned potential that was trained on r²SCAN), at its own relaxed structure and not DFT's", "program": "UPET 0.3.1; MACE 0.3.16; ASE 3.30", "calculation": "a look by learned potentials", "values": {"volume": 14.86}, "minus_measured": {"volume": 0.14}, "vCPU_hours": 0.53, "longest_run": "The learned potentials MACE-MPA-0, PET-MAD, PET-OMat and PET-OMATPES, relaxation in each (8 atoms): 48 s on 4 vCPUs (AMD EPYC)", "time_is_shared_with": ["PET-MAD", "PET-OMat", "MACE-MPA-0"]}], "the local density approximation": [{"method": "LDA", "program": "our DFT code", "values": {"volume": 14.27, "a": 4.147}, "minus_measured": {"volume": -0.45, "a": -0.044}, "volume_above_measured_percent": -3.1, "vCPU_hours": 0.037, "longest_run": "Our DFT code, LDA relaxation (5 atoms, 128 k-points, 4 steps): 15 s on 4 vCPUs (Intel Xeon)"}], "GGAs": [{"method": "BLYP", "program": "our DFT code", "values": {"volume": 15.57, "a": 4.27}, "minus_measured": {"volume": 0.85, "a": 0.079}, "volume_above_measured_percent": 5.8, "vCPU_hours": 0.013, "longest_run": "Our DFT code, BLYP relaxation (5 atoms, 128 k-points, 5 steps): 4 s on 4 vCPUs (Intel Xeon)"}, {"method": "PBE", "program": "VASP 6.6.1", "values": {"volume": 15.1, "a": 4.227}, "minus_measured": {"volume": 0.38, "a": 0.036}, "volume_above_measured_percent": 2.6}, {"method": "PBE", "program": "our DFT code", "values": {"volume": 15.11, "a": 4.227}, "minus_measured": {"volume": 0.39, "a": 0.036}, "volume_above_measured_percent": 2.6, "vCPU_hours": 0.013, "longest_run": "Our DFT code, PBE single point (5 atoms, 128 k-points, spin-polarised): 5 s on 4 vCPUs (Intel Xeon)"}, {"method": "PBEsol", "program": "our DFT code", "values": {"volume": 14.61, "a": 4.181}, "minus_measured": {"volume": -0.11, "a": -0.01}, "volume_above_measured_percent": -0.7, "vCPU_hours": 0.024, "longest_run": "Our DFT code, PBEsol single point (5 atoms, 128 k-points, spin-polarised): 13 s on 4 vCPUs (Intel Xeon)"}, {"method": "PBEsol", "program": "VASP 6.6.1", "values": {"volume": 14.63, "a": 4.182}, "minus_measured": {"volume": -0.09, "a": -0.009}, "volume_above_measured_percent": -0.6}, {"method": "revPBE", "program": "our DFT code", "values": {"volume": 15.37, "a": 4.252}, "minus_measured": {"volume": 0.65, "a": 0.061}, "volume_above_measured_percent": 4.4, "vCPU_hours": 0.02, "longest_run": "Our DFT code, revPBE single point with band energies (5 atoms, 108 k-points, bands at 49 k-points): 6 s on 4 vCPUs (Intel Xeon)"}, {"method": "RPBE", "program": "our DFT code", "values": {"volume": 15.47, "a": 4.261}, "minus_measured": {"volume": 0.75, "a": 0.07}, "volume_above_measured_percent": 5.1, "vCPU_hours": 0.018, "longest_run": "Our DFT code, RPBE single point with band energies (5 atoms, 108 k-points, bands at 4 k-points): 5 s on 4 vCPUs (Intel Xeon)"}], "GGAs with dispersion forces": [{"method": "BEEF-vdW", "program": "VASP 6.6.1", "values": {"volume": 15.23, "a": 4.239}, "minus_measured": {"volume": 0.51, "a": 0.048}, "volume_above_measured_percent": 3.5}, {"method": "optB86b-vdW", "program": "VASP 6.6.1", "values": {"volume": 14.84, "a": 4.202}, "minus_measured": {"volume": 0.12, "a": 0.011}, "volume_above_measured_percent": 0.8}, {"method": "optB88-vdW", "program": "VASP 6.6.1", "values": {"volume": 14.99, "a": 4.216}, "minus_measured": {"volume": 0.27, "a": 0.025}, "volume_above_measured_percent": 1.8}, {"method": "PBE+D3", "program": "our DFT code", "values": {"volume": 14.85, "a": 4.203}, "minus_measured": {"volume": 0.13, "a": 0.012}, "volume_above_measured_percent": 0.9, "vCPU_hours": 0.024, "longest_run": "Our DFT code, PBE+D3 relaxation (5 atoms, 128 k-points, 4 steps): 13 s on 4 vCPUs (Intel Xeon)"}, {"method": "rev-vdW-DF2", "program": "VASP 6.6.1", "values": {"volume": 14.87, "a": 4.205}, "minus_measured": {"volume": 0.15, "a": 0.014}, "volume_above_measured_percent": 1.0}, {"method": "revPBE+D3", "program": "our DFT code", "values": {"volume": 14.88, "a": 4.206}, "minus_measured": {"volume": 0.16, "a": 0.015}, "volume_above_measured_percent": 1.1, "vCPU_hours": 0.02, "longest_run": "Our DFT code, revPBE+D3 single point with band energies (5 atoms, 128 k-points, bands at 49 k-points): 5 s on 4 vCPUs (Intel Xeon)"}, {"method": "rVV10", "program": "VASP 6.6.1", "values": {"volume": 15.26, "a": 4.242}, "minus_measured": {"volume": 0.54, "a": 0.051}, "volume_above_measured_percent": 3.7}, {"method": "vdW-DF-cx", "program": "VASP 6.6.1", "values": {"volume": 14.7, "a": 4.189}, "minus_measured": {"volume": -0.02, "a": -0.002}, "volume_above_measured_percent": -0.1}, {"method": "vdW-DF2", "program": "VASP 6.6.1", "values": {"volume": 15.8, "a": 4.291}, "minus_measured": {"volume": 1.08, "a": 0.1}, "volume_above_measured_percent": 7.3}, {"method": "vdW-DF3-opt2", "program": "VASP 6.6.1", "values": {"volume": 14.81, "a": 4.199}, "minus_measured": {"volume": 0.09, "a": 0.008}, "volume_above_measured_percent": 0.6}], "meta-GGAs": [{"method": "LAK", "program": "VASP 6.6.1", "values": {"volume": 15.24, "a": 4.24}, "minus_measured": {"volume": 0.52, "a": 0.049}, "volume_above_measured_percent": 3.5}, {"method": "MS2", "program": "VASP 6.6.1", "values": {"volume": 14.8, "a": 4.198}, "minus_measured": {"volume": 0.08, "a": 0.007}, "volume_above_measured_percent": 0.5}, {"method": "revTPSS", "program": "VASP 6.6.1", "values": {"volume": 14.91, "a": 4.208}, "minus_measured": {"volume": 0.19, "a": 0.017}, "volume_above_measured_percent": 1.2}, {"method": "r²SCAN", "program": "our DFT code", "values": {"volume": 14.87, "a": 4.205}, "minus_measured": {"volume": 0.15, "a": 0.014}, "volume_above_measured_percent": 1.0, "vCPU_hours": 0.05, "longest_run": "Our DFT code, r²SCAN relaxation (5 atoms, 128 k-points, 4 steps): 19 s on 4 vCPUs (Intel Xeon)"}, {"method": "r²SCAN", "program": "VASP 6.6.1", "values": {"volume": 14.88, "a": 4.206}, "minus_measured": {"volume": 0.16, "a": 0.015}, "volume_above_measured_percent": 1.1}, {"method": "r²SCAN", "program": "ABINIT 10.8.3", "values": {"volume": 14.92, "a": 4.21}, "minus_measured": {"volume": 0.2, "a": 0.019}, "volume_above_measured_percent": 1.3}, {"method": "r²SCAN+D3", "program": "our DFT code", "values": {"volume": 14.75, "a": 4.194}, "minus_measured": {"volume": 0.03, "a": 0.003}, "volume_above_measured_percent": 0.2, "vCPU_hours": 0.053, "longest_run": "Our DFT code, r²SCAN+D3 relaxation (5 atoms, 128 k-points, 4 steps): 18 s on 4 vCPUs (Intel Xeon)"}, {"method": "r²SCAN+D4", "program": "our DFT code", "values": {"volume": 14.8, "a": 4.198}, "minus_measured": {"volume": 0.08, "a": 0.007}, "volume_above_measured_percent": 0.5, "vCPU_hours": 0.028, "longest_run": "Our DFT code, r²SCAN+D4 single point (5 atoms, 128 k-points, spin-polarised): 15 s on 4 vCPUs (Intel Xeon)"}, {"method": "r²SCAN+rVV10", "program": "our DFT code", "values": {"volume": 14.75, "a": 4.193}, "minus_measured": {"volume": 0.03, "a": 0.002}, "volume_above_measured_percent": 0.2, "vCPU_hours": 0.042, "longest_run": "Our DFT code, r²SCAN+rVV10 single point with band energies (5 atoms, 128 k-points, bands at 49 k-points): 12 s on 4 vCPUs (Intel Xeon)"}, {"method": "SCAN", "program": "VASP 6.6.1", "values": {"volume": 14.85, "a": 4.203}, "minus_measured": {"volume": 0.13, "a": 0.012}, "volume_above_measured_percent": 0.9}], "hybrid functionals": [{"method": "B3LYP", "program": "our DFT code", "values": {"volume": 15.16, "a": 4.232}, "minus_measured": {"volume": 0.44, "a": 0.041}, "volume_above_measured_percent": 3.0, "vCPU_hours": 0.39, "longest_run": "Our DFT code, B3LYP single point with band energies (5 atoms, 5×5×5 k-mesh, bands at 1 k-point): 55 s on 16 vCPUs (Intel Xeon)"}, {"method": "HSE06", "program": "our DFT code", "values": {"volume": 14.74, "a": 4.192}, "minus_measured": {"volume": 0.02, "a": 0.001}, "volume_above_measured_percent": 0.1, "vCPU_hours": 0.14, "longest_run": "Our DFT code, r²SCAN relaxation (5 atoms, 128 k-points, 4 steps): 19 s on 4 vCPUs (Intel Xeon)"}, {"method": "HSE06", "program": "VASP 6.6.1", "values": {"volume": 14.75, "a": 4.194}, "minus_measured": {"volume": 0.03, "a": 0.003}, "volume_above_measured_percent": 0.2}, {"method": "HSE06+D3", "program": "our DFT code", "values": {"volume": 14.39, "a": 4.16}, "minus_measured": {"volume": -0.33, "a": -0.031}, "volume_above_measured_percent": -2.2, "vCPU_hours": 0.15, "longest_run": "Our DFT code, r²SCAN+rVV10 single point with band energies (5 atoms, 128 k-points, bands at 49 k-points): 15 s on 4 vCPUs (Intel Xeon)"}, {"method": "HSEsol", "program": "our DFT code", "values": {"volume": 14.41, "a": 4.162}, "minus_measured": {"volume": -0.31, "a": -0.029}, "volume_above_measured_percent": -2.1, "vCPU_hours": 0.17, "longest_run": "Our DFT code, HSEsol relaxation (5 atoms, 54 k-points, 5 steps): 21 s on 16 vCPUs (Intel Xeon)"}, {"method": "PBE0", "program": "our DFT code", "values": {"volume": 14.74, "a": 4.192}, "minus_measured": {"volume": 0.02, "a": 0.001}, "volume_above_measured_percent": 0.1, "vCPU_hours": 0.18, "longest_run": "Our DFT code, PBE0 relaxation (5 atoms, 54 k-points, 4 steps): 23 s on 16 vCPUs (Intel Xeon)"}, {"method": "r²SCAN0", "program": "our DFT code", "values": {"volume": 14.64, "a": 4.184}, "minus_measured": {"volume": -0.08, "a": -0.007}, "volume_above_measured_percent": -0.5, "vCPU_hours": 0.19, "longest_run": "Our DFT code, r²SCAN0 relaxation (5 atoms, 54 k-points, 4 steps): 20 s on 16 vCPUs (Intel Xeon)"}, {"method": "r²SCANh", "program": "our DFT code", "values": {"volume": 14.78, "a": 4.196}, "minus_measured": {"volume": 0.06, "a": 0.005}, "volume_above_measured_percent": 0.4, "vCPU_hours": 0.18, "longest_run": "Our DFT code, r²SCANh relaxation (5 atoms, 54 k-points, 4 steps): 20 s on 16 vCPUs (Intel Xeon)"}]}, "without_a_value": [{"methods": ["AM05 in VASP"], "why": "It gave no result. The electrons did not reach self-consistency."}, {"methods": ["r²SCAN-L in VASP"], "why": "Our set-up doesn't run it."}, {"methods": ["OFR2 in VASP"], "why": "Our set-up doesn't run it."}]}